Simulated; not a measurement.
{"formula": "Sm", "space_group": "R-3m", "property": "magnetic order and moments", "units": {}, "notes": ["A real order can be non-collinear, or repeat over a longer distance than any of the few arrangements that are calculated.", "A calculated order is given here only by its sort, so an antiferromagnetic one may have another pattern than the measured one.", "The measured volume is a single paper's, mostly at room temperature, and other papers' can differ from it by 1 or 2%.", "The starting structure is a measured one from the Crystallography Open Database, with 3 atoms in the primitive cell.", "Our PAW files hold the 4f electrons of Sm in the core, as those of a trivalent ion, so its 4f moments and levels are left out unless a method treats that shell by name.", "Each ground state has the lowest of a few collinear magnetic orders, which needn't be the real crystal's.", "A method without structure_from relaxed the crystal itself. Its time sums all of its runs on this crystal, with any search of magnetic orders. A method with structure_from starts from that ground state, whose runs its time leaves out, and so does one with relaxed_again_from, which then relaxes the crystal by its own method. Runs on elements and free atoms, which many crystals share, are mostly left out too. Machines differ, so like runs' times can differ severalfold. K-points are counted before symmetry."], "measured": [{"quantity": "magnetic order", "value": "antiferromagnetic", "conditions": "at low temperature", "source": "quoted by Holmes-Hewett et al., Scientific Reports, 2023", "remark": "The calculation holds the 4f electrons of Sm in the core, and so leaves out their moments."}], "calculated": {"the local density approximation": [{"method": "LDA, among collinear orders", "program": "our DFT code", "values": {"magnetic order": "none"}, "volume_above_measured_percent": -8.6, "vCPU_hours": 0.14, "longest_run": "Our DFT code, LDA relaxation (3 atoms, 512 k-points, 4 steps): 24 s on 4 vCPUs (Intel Xeon)"}], "GGAs": [{"method": "AM05, among collinear orders", "program": "VASP 6.6.1", "values": {"magnetic order": "none"}, "volume_above_measured_percent": -2.6}, {"method": "BLYP, among collinear orders", "program": "our DFT code", "values": {"magnetic order": "none"}, "volume_above_measured_percent": 6.8, "vCPU_hours": 0.14, "longest_run": "Our DFT code, BLYP single point (3 atoms, 432 k-points, spin-polarised, light settings): 16 s on 4 vCPUs (Intel Xeon)"}, {"method": "PBE, among collinear orders", "program": "our DFT code", "values": {"magnetic order": "none"}, "volume_above_measured_percent": 2.5, "vCPU_hours": 0.13, "longest_run": "Our DFT code, PBE single point (6 atoms, 196 k-points, spin-polarised, light settings): 18 s on 4 vCPUs (Intel Xeon)"}, {"method": "PBEsol, among collinear orders", "program": "our DFT code", "values": {"magnetic order": "none"}, "volume_above_measured_percent": -3.9, "vCPU_hours": 0.14, "longest_run": "Our DFT code, PBEsol single point (6 atoms, 216 k-points, spin-polarised, light settings): 27 s on 4 vCPUs (Intel Xeon)"}, {"method": "revPBE, among collinear orders", "program": "our DFT code", "values": {"magnetic order": "none"}, "volume_above_measured_percent": 5.9, "vCPU_hours": 0.17, "longest_run": "Our DFT code, revPBE relaxation (3 atoms, 432 k-points, 6 steps): 27 s on 4 vCPUs (Intel Xeon)"}, {"method": "RPBE, among collinear orders", "program": "our DFT code", "values": {"magnetic order": "none"}, "volume_above_measured_percent": 7.2, "vCPU_hours": 0.24, "longest_run": "Our DFT code, RPBE single point (3 atoms, 432 k-points, spin-polarised, light settings): 31 s on 4 vCPUs (Intel Xeon)"}], "GGAs with dispersion forces": [{"method": "BEEF-vdW, among collinear orders", "program": "VASP 6.6.1", "values": {"magnetic order": "none"}, "volume_above_measured_percent": 2.8}, {"method": "optB86b-vdW, among collinear orders", "program": "VASP 6.6.1", "values": {"magnetic order": "none"}, "volume_above_measured_percent": -2.2}, {"method": "optB88-vdW, among collinear orders", "program": "VASP 6.6.1", "values": {"magnetic order": "none"}, "volume_above_measured_percent": -0.8}, {"method": "PBE+D3, among collinear orders", "program": "our DFT code", "values": {"magnetic order": "none"}, "volume_above_measured_percent": -2.6, "vCPU_hours": 0.12, "longest_run": "Our DFT code, PBE+D3 single point (6 atoms, 216 k-points, spin-polarised, light settings): 28 s on 4 vCPUs (Intel Xeon)"}, {"method": "rev-vdW-DF2, among collinear orders", "program": "VASP 6.6.1", "values": {"magnetic order": "none"}, "volume_above_measured_percent": -1.9}, {"method": "revPBE+D3, among collinear orders", "program": "our DFT code", "values": {"magnetic order": "none"}, "volume_above_measured_percent": -3.2, "vCPU_hours": 0.092, "longest_run": "Our DFT code, revPBE+D3 single point (6 atoms, 216 k-points, spin-polarised, light settings): 12 s on 4 vCPUs (AMD EPYC)"}, {"method": "rVV10, among collinear orders", "program": "VASP 6.6.1", "values": {"magnetic order": "none"}, "volume_above_measured_percent": 2.8}, {"method": "vdW-DF-cx, among collinear orders", "program": "VASP 6.6.1", "values": {"magnetic order": "none"}, "volume_above_measured_percent": -3.9}, {"method": "vdW-DF2, among collinear orders", "program": "VASP 6.6.1", "values": {"magnetic order": "none"}, "volume_above_measured_percent": 8.2}, {"method": "vdW-DF3-opt2, among collinear orders", "program": "VASP 6.6.1", "values": {"magnetic order": "none"}, "volume_above_measured_percent": -2.6}], "meta-GGAs": [{"method": "LAK, among collinear orders", "program": "VASP 6.6.1", "qualified_as": {"magnetic order": "its energy against the other sort of order wasn't established"}, "values": {"magnetic order": "antiferromagnetic"}, "volume_above_measured_percent": 12.0}, {"method": "MS2, among collinear orders", "program": "VASP 6.6.1", "values": {"magnetic order": "none"}, "volume_above_measured_percent": -3.4}, {"method": "OFR2, among collinear orders", "program": "VASP 6.6.1", "values": {"magnetic order": "none"}, "volume_above_measured_percent": -0.5}, {"method": "revTPSS, among collinear orders", "program": "VASP 6.6.1", "values": {"magnetic order": "none"}, "volume_above_measured_percent": -2.0}, {"method": "r²SCAN+D3, among collinear orders", "program": "our DFT code", "values": {"magnetic order": "antiferromagnetic"}, "volume_above_measured_percent": 1.4, "vCPU_hours": 1.4, "longest_run": "Our DFT code, r²SCAN+D3 relaxation (3 atoms, 2,700 k-points, spin-polarised, 5 steps): 2.7 min on 16 vCPUs (Intel Xeon)"}, {"method": "r²SCAN+D4, among collinear orders", "program": "our DFT code", "values": {"magnetic order": "antiferromagnetic"}, "volume_above_measured_percent": 3.0, "vCPU_hours": 0.92, "longest_run": "Our DFT code, r²SCAN+D4 relaxation (3 atoms, 432 k-points, spin-polarised, 4 steps): 69 s on 4 vCPUs (Intel Xeon)"}, {"method": "r²SCAN+rVV10, among collinear orders", "program": "our DFT code", "values": {"magnetic order": "antiferromagnetic"}, "volume_above_measured_percent": 1.6, "vCPU_hours": 0.66, "longest_run": "Our DFT code, r²SCAN+rVV10 relaxation (3 atoms, 2,700 k-points, spin-polarised, 4 steps): 32 s on 16 vCPUs (AMD EPYC)"}, {"method": "r²SCAN, among collinear orders", "program": "our DFT code", "values": {"magnetic order": "antiferromagnetic"}, "volume_above_measured_percent": 4.1, "vCPU_hours": 0.72, "longest_run": "Our DFT code, r²SCAN relaxation (3 atoms, 432 k-points, spin-polarised, 5 steps): 68 s on 4 vCPUs (Intel Xeon)"}, {"method": "r²SCAN, among collinear orders", "program": "VASP 6.6.1", "values": {"magnetic order": "antiferromagnetic"}, "volume_above_measured_percent": 4.2}, {"method": "SCAN, among collinear orders", "program": "VASP 6.6.1", "values": {"magnetic order": "none"}, "volume_above_measured_percent": -0.5}], "hybrid functionals": [{"method": "B3LYP, among a few collinear orders from r²SCAN's search", "program": "our DFT code", "values": {"magnetic order": "none"}, "volume_above_measured_percent": 7.0, "vCPU_hours": 4.0, "longest_run": "Our DFT code, B3LYP single point (3 atoms, 432 k-points, spin-polarised): 5.2 min on 16 vCPUs (Intel Xeon)"}, {"method": "HSE06+D3, among a few collinear orders from r²SCAN's search", "program": "our DFT code", "qualified_as": {"magnetic order": "its energy against the other sort of order wasn't established"}, "values": {"magnetic order": "antiferromagnetic"}, "volume_above_measured_percent": -3.2, "vCPU_hours": 7.9, "longest_run": "Our DFT code, HSE06+D3 single point (3 atoms, 432 k-points, spin-polarised): 11 min on 16 vCPUs (Intel Xeon)"}, {"method": "HSE06, among a few collinear orders from r²SCAN's search", "program": "our DFT code", "qualified_as": {"magnetic order": "its energy against the other sort of order wasn't established"}, "values": {"magnetic order": "antiferromagnetic"}, "volume_above_measured_percent": 6.4, "vCPU_hours": 5.6, "longest_run": "Our DFT code, HSE06 relaxation (3 atoms, 432 k-points, spin-polarised, 3 steps): 10 min on 16 vCPUs (AMD EPYC)"}, {"method": "HSEsol, among a few collinear orders from r²SCAN's search", "program": "our DFT code", "qualified_as": {"magnetic order": "with moments that are too faint to trust"}, "values": {"magnetic order": "antiferromagnetic"}, "volume_above_measured_percent": 0.3, "vCPU_hours": 8.3, "longest_run": "Our DFT code, HSEsol relaxation (3 atoms, 432 k-points, spin-polarised, 4 steps): 18 min on 16 vCPUs (Intel Xeon)"}, {"method": "PBE0, among a few collinear orders from r²SCAN's search", "program": "our DFT code", "qualified_as": {"magnetic order": "its energy against the other sort of order wasn't established"}, "values": {"magnetic order": "ferrimagnetic"}, "volume_above_measured_percent": 7.3, "vCPU_hours": 8.0, "longest_run": "Our DFT code, PBE0 single point (3 atoms, 432 k-points, spin-polarised): 13 min on 16 vCPUs (AMD EPYC)"}, {"method": "r²SCAN0, among a few collinear orders from r²SCAN's search", "program": "our DFT code", "qualified_as": {"magnetic order": "its energy against the other sort of order wasn't established"}, "values": {"magnetic order": "ferrimagnetic"}, "volume_above_measured_percent": 8.5, "vCPU_hours": 11, "longest_run": "Our DFT code, r²SCAN0 relaxation (3 atoms, 432 k-points, spin-polarised, 4 steps): 21 min on 16 vCPUs (Intel Xeon)"}, {"method": "r²SCANh, among a few collinear orders from r²SCAN's search", "program": "our DFT code", "qualified_as": {"magnetic order": "its energy against the other sort of order wasn't established"}, "values": {"magnetic order": "antiferromagnetic"}, "volume_above_measured_percent": 6.4, "vCPU_hours": 4.9, "longest_run": "Our DFT code, r²SCANh relaxation (3 atoms, 432 k-points, spin-polarised, 4 steps): 10 min on 16 vCPUs (AMD EPYC)"}]}}